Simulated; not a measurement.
{"formula": "BeH2", "space_group": "Ibam", "property": "cell", "units": {"volume": "Å³ per atom", "a": "Å", "b": "Å", "c": "Å"}, "notes": ["The measured volume is a single paper's, mostly at room temperature, and other papers' can differ from it by 1 or 2%.", "A calculated cell leaves out zero-point and thermal expansion, unless its method names them.", "The starting structure is a measured one from the Crystallography Open Database, with 18 atoms in the primitive cell.", "A method without structure_from relaxed the crystal itself. Its time sums all of its runs on this crystal, with any search of magnetic orders. A method with structure_from starts from that ground state, whose runs its time leaves out, and so does one with relaxed_again_from, which then relaxes the crystal by its own method. Runs on elements and free atoms, which many crystals share, are mostly left out too. Machines differ, so like runs' times can differ severalfold. K-points are counted before symmetry."], "measured": [{"quantity": "volume", "value": 8.09, "conditions": "at an unlisted temperature", "source": "Smith et al., Solid State Communications 67, 491, 1988; COD 1540992"}, {"quantity": "a", "value": 4.16, "conditions": "at an unlisted temperature", "source": "Smith et al., Solid State Communications 67, 491, 1988; COD 1540992"}, {"quantity": "b", "value": 9.082, "conditions": "at an unlisted temperature", "source": "Smith et al., Solid State Communications 67, 491, 1988; COD 1540992"}, {"quantity": "c", "value": 7.707, "conditions": "at an unlisted temperature", "source": "Smith et al., Solid State Communications 67, 491, 1988; COD 1540992"}], "calculated": {"learned potentials": [{"method": "MACE-MPA-0 (a learned potential that was trained on PBE), at its own relaxed structure and not DFT's", "program": "UPET 0.3.1; MACE 0.3.16; ASE 3.30", "calculation": "a look by learned potentials", "values": {"volume": 7.84}, "minus_measured": {"volume": -0.25}, "vCPU_hours": 0.21, "longest_run": "The learned potentials MACE-MPA-0, PET-MAD, PET-OMat and PET-OMATPES, relaxation in each (12 atoms): 41 s on 4 vCPUs (Intel Xeon)", "time_is_shared_with": ["PET-MAD", "PET-OMATPES", "PET-OMat"]}, {"method": "PET-MAD (a learned potential that was trained on r²SCAN), at its own relaxed structure and not DFT's", "program": "UPET 0.3.1; MACE 0.3.16; ASE 3.30", "calculation": "a look by learned potentials", "values": {"volume": 7.81}, "minus_measured": {"volume": -0.28}, "vCPU_hours": 0.21, "longest_run": "The learned potentials MACE-MPA-0, PET-MAD, PET-OMat and PET-OMATPES, relaxation in each (12 atoms): 41 s on 4 vCPUs (Intel Xeon)", "time_is_shared_with": ["PET-OMATPES", "PET-OMat", "MACE-MPA-0"]}, {"method": "PET-OMat (a learned potential that was trained on PBE), at its own relaxed structure and not DFT's", "program": "UPET 0.3.1; MACE 0.3.16; ASE 3.30", "calculation": "a look by learned potentials", "values": {"volume": 7.76}, "minus_measured": {"volume": -0.33}, "vCPU_hours": 0.21, "longest_run": "The learned potentials MACE-MPA-0, PET-MAD, PET-OMat and PET-OMATPES, relaxation in each (12 atoms): 41 s on 4 vCPUs (Intel Xeon)", "time_is_shared_with": ["PET-MAD", "PET-OMATPES", "MACE-MPA-0"]}, {"method": "PET-OMATPES (a learned potential that was trained on r²SCAN), at its own relaxed structure and not DFT's", "program": "UPET 0.3.1; MACE 0.3.16; ASE 3.30", "calculation": "a look by learned potentials", "values": {"volume": 7.89}, "minus_measured": {"volume": -0.2}, "vCPU_hours": 0.21, "longest_run": "The learned potentials MACE-MPA-0, PET-MAD, PET-OMat and PET-OMATPES, relaxation in each (12 atoms): 41 s on 4 vCPUs (Intel Xeon)", "time_is_shared_with": ["PET-MAD", "PET-OMat", "MACE-MPA-0"]}], "the local density approximation": [{"method": "LDA", "program": "our DFT code", "values": {"volume": 6.98, "a": 3.914, "b": 8.634, "c": 7.433}, "minus_measured": {"volume": -1.11, "a": -0.246, "b": -0.448, "c": -0.274}, "volume_above_measured_percent": -13.7, "vCPU_hours": 0.05, "longest_run": "Our DFT code, LDA relaxation (18 atoms, 81 k-points, 8 steps): 11 s on 4 vCPUs (Intel Xeon)"}], "GGAs": [{"method": "AM05", "program": "VASP 6.6.1", "values": {"volume": 7.57, "a": 4.066, "b": 8.832, "c": 7.589}, "minus_measured": {"volume": -0.52, "a": -0.094, "b": -0.25, "c": -0.118}, "volume_above_measured_percent": -6.4}, {"method": "BLYP", "program": "our DFT code", "values": {"volume": 8.81, "a": 4.389, "b": 9.311, "c": 7.76}, "minus_measured": {"volume": 0.72, "a": 0.229, "b": 0.229, "c": 0.053}, "volume_above_measured_percent": 8.9, "vCPU_hours": 0.044, "longest_run": "Our DFT code, BLYP single point (18 atoms, 81 k-points, spin-polarised): 9 s on 4 vCPUs (Intel Xeon)"}, {"method": "PBE", "program": "VASP 6.6.1", "values": {"volume": 7.89, "a": 4.14, "b": 8.973, "c": 7.649}, "minus_measured": {"volume": -0.2, "a": -0.02, "b": -0.109, "c": -0.058}, "volume_above_measured_percent": -2.4}, {"method": "PBE", "program": "our DFT code", "values": {"volume": 7.9, "a": 4.147, "b": 8.968, "c": 7.649}, "minus_measured": {"volume": -0.19, "a": -0.013, "b": -0.114, "c": -0.058}, "volume_above_measured_percent": -2.3, "vCPU_hours": 0.041, "longest_run": "Our DFT code, PBE single point (18 atoms, 81 k-points, spin-polarised): 10 s on 4 vCPUs (Intel Xeon)"}, {"method": "PBEsol", "program": "our DFT code", "values": {"volume": 7.32, "a": 3.993, "b": 8.753, "c": 7.54}, "minus_measured": {"volume": -0.77, "a": -0.167, "b": -0.329, "c": -0.167}, "volume_above_measured_percent": -9.5, "vCPU_hours": 0.043, "longest_run": "Our DFT code, PBEsol single point (18 atoms, 81 k-points, spin-polarised): 7 s on 4 vCPUs (Intel Xeon)"}, {"method": "PBEsol", "program": "VASP 6.6.1", "values": {"volume": 7.33, "a": 3.999, "b": 8.76, "c": 7.536}, "minus_measured": {"volume": -0.76, "a": -0.161, "b": -0.322, "c": -0.171}, "volume_above_measured_percent": -9.3}, {"method": "revPBE", "program": "our DFT code", "values": {"volume": 8.45, "a": 4.291, "b": 9.148, "c": 7.748}, "minus_measured": {"volume": 0.36, "a": 0.131, "b": 0.066, "c": 0.041}, "volume_above_measured_percent": 4.5, "vCPU_hours": 0.05, "longest_run": "Our DFT code, revPBE single point (18 atoms, 288 k-points): 21 s on 4 vCPUs (Intel Xeon)"}, {"method": "RPBE", "program": "our DFT code", "values": {"volume": 8.62, "a": 4.337, "b": 9.205, "c": 7.775}, "minus_measured": {"volume": 0.53, "a": 0.177, "b": 0.123, "c": 0.068}, "volume_above_measured_percent": 6.6, "vCPU_hours": 0.047, "longest_run": "Our DFT code, RPBE relaxation (18 atoms, 81 k-points, 8 steps): 12 s on 4 vCPUs (Intel Xeon)"}, {"method": "PBEsol, at 300 K with vibrations, on the crystal relaxed again in that", "program": "Our DFT code; the learned potential PET-OMAD; the learned potential PET-MAD; the learned potential PET-OMat", "relaxed_again_from": "r²SCAN", "calculation": "quasi-harmonic phonons", "notes": ["Learned potentials only chose its wavevectors and screened its stability."], "values": {"volume": 7.71}, "details": {"volume": "and 7.32 without them"}, "minus_measured": {"volume": -0.38}, "vCPU_hours": 0.74, "longest_run": "Our DFT code, PBEsol single point (36 atoms, 45 k-points): 14 s on 4 vCPUs (Intel Xeon)"}], "GGAs with dispersion forces": [{"method": "BEEF-vdW", "program": "VASP 6.6.1", "values": {"volume": 8.51, "a": 4.285, "b": 9.219, "c": 7.755}, "minus_measured": {"volume": 0.42, "a": 0.125, "b": 0.137, "c": 0.048}, "volume_above_measured_percent": 5.2}, {"method": "optB86b-vdW", "program": "VASP 6.6.1", "values": {"volume": 7.72, "a": 4.076, "b": 8.939, "c": 7.629}, "minus_measured": {"volume": -0.37, "a": -0.084, "b": -0.143, "c": -0.078}, "volume_above_measured_percent": -4.5}, {"method": "optB88-vdW", "program": "VASP 6.6.1", "values": {"volume": 7.88, "a": 4.115, "b": 9.015, "c": 7.643}, "minus_measured": {"volume": -0.21, "a": -0.045, "b": -0.067, "c": -0.064}, "volume_above_measured_percent": -2.6}, {"method": "PBE+D3", "program": "our DFT code", "values": {"volume": 7.17, "a": 3.956, "b": 8.725, "c": 7.484}, "minus_measured": {"volume": -0.92, "a": -0.204, "b": -0.357, "c": -0.223}, "volume_above_measured_percent": -11.3, "vCPU_hours": 0.05, "longest_run": "Our DFT code, PBE+D3 single point with band energies (18 atoms, 81 k-points, bands at 103 k-points): 9 s on 4 vCPUs (Intel Xeon)"}, {"method": "rev-vdW-DF2", "program": "VASP 6.6.1", "values": {"volume": 7.75, "a": 4.083, "b": 8.955, "c": 7.627}, "minus_measured": {"volume": -0.34, "a": -0.077, "b": -0.127, "c": -0.08}, "volume_above_measured_percent": -4.2}, {"method": "revPBE+D3", "program": "our DFT code", "values": {"volume": 6.82, "a": 3.867, "b": 8.584, "c": 7.401}, "minus_measured": {"volume": -1.27, "a": -0.293, "b": -0.498, "c": -0.306}, "volume_above_measured_percent": -15.6, "vCPU_hours": 0.058, "longest_run": "Our DFT code, revPBE+D3 single point (18 atoms, 375 k-points): 21 s on 4 vCPUs (Intel Xeon)"}, {"method": "rVV10", "program": "VASP 6.6.1", "values": {"volume": 7.9, "a": 4.117, "b": 9.033, "c": 7.643}, "minus_measured": {"volume": -0.19, "a": -0.043, "b": -0.049, "c": -0.064}, "volume_above_measured_percent": -2.4}, {"method": "vdW-DF-cx", "program": "VASP 6.6.1", "values": {"volume": 7.65, "a": 4.055, "b": 8.902, "c": 7.63}, "minus_measured": {"volume": -0.44, "a": -0.105, "b": -0.18, "c": -0.077}, "volume_above_measured_percent": -5.4}, {"method": "vdW-DF2", "program": "VASP 6.6.1", "values": {"volume": 8.64, "a": 4.302, "b": 9.325, "c": 7.754}, "minus_measured": {"volume": 0.55, "a": 0.142, "b": 0.243, "c": 0.047}, "volume_above_measured_percent": 6.8}, {"method": "vdW-DF3-opt2", "program": "VASP 6.6.1", "values": {"volume": 7.63, "a": 4.055, "b": 8.913, "c": 7.601}, "minus_measured": {"volume": -0.46, "a": -0.105, "b": -0.169, "c": -0.106}, "volume_above_measured_percent": -5.7}], "meta-GGAs": [{"method": "LAK", "program": "VASP 6.6.1", "values": {"volume": 8.09, "a": 4.169, "b": 9.094, "c": 7.684}, "minus_measured": {"volume": 0.0, "a": 0.009, "b": 0.012, "c": -0.023}, "volume_above_measured_percent": 0.1}, {"method": "MS2", "program": "VASP 6.6.1", "values": {"volume": 7.66, "a": 4.083, "b": 8.888, "c": 7.599}, "minus_measured": {"volume": -0.43, "a": -0.077, "b": -0.194, "c": -0.108}, "volume_above_measured_percent": -5.3}, {"method": "OFR2", "program": "VASP 6.6.1", "values": {"volume": 7.67, "a": 4.07, "b": 8.904, "c": 7.62}, "minus_measured": {"volume": -0.42, "a": -0.09, "b": -0.178, "c": -0.087}, "volume_above_measured_percent": -5.2}, {"method": "revTPSS", "program": "VASP 6.6.1", "values": {"volume": 7.79, "a": 4.095, "b": 8.942, "c": 7.657}, "minus_measured": {"volume": -0.3, "a": -0.065, "b": -0.14, "c": -0.05}, "volume_above_measured_percent": -3.7}, {"method": "r²SCAN", "program": "our DFT code", "values": {"volume": 7.79, "a": 4.102, "b": 8.953, "c": 7.635}, "minus_measured": {"volume": -0.3, "a": -0.058, "b": -0.129, "c": -0.072}, "volume_above_measured_percent": -3.7, "vCPU_hours": 0.047, "longest_run": "Our DFT code, r²SCAN single point (18 atoms, 288 k-points): 11 s on 4 vCPUs (Intel Xeon)"}, {"method": "r²SCAN", "program": "VASP 6.6.1", "values": {"volume": 7.85, "a": 4.113, "b": 8.976, "c": 7.652}, "minus_measured": {"volume": -0.24, "a": -0.047, "b": -0.106, "c": -0.055}, "volume_above_measured_percent": -3.0}, {"method": "r²SCAN", "program": "ABINIT 10.8.3", "values": {"volume": 7.81, "a": 4.107, "b": 8.961, "c": 7.641}, "minus_measured": {"volume": -0.28, "a": -0.053, "b": -0.121, "c": -0.066}, "volume_above_measured_percent": -3.4}, {"method": "r²SCAN+D3", "program": "our DFT code", "values": {"volume": 7.51, "a": 4.031, "b": 8.855, "c": 7.572}, "minus_measured": {"volume": -0.58, "a": -0.129, "b": -0.227, "c": -0.135}, "volume_above_measured_percent": -7.2, "vCPU_hours": 0.049, "longest_run": "Our DFT code, r²SCAN+D3 single point with band energies (18 atoms, 81 k-points, bands at 76 k-points): 10 s on 4 vCPUs (Intel Xeon)"}, {"method": "r²SCAN+D4", "program": "our DFT code", "values": {"volume": 7.63, "a": 4.059, "b": 8.899, "c": 7.6}, "minus_measured": {"volume": -0.46, "a": -0.101, "b": -0.183, "c": -0.107}, "volume_above_measured_percent": -5.7, "vCPU_hours": 0.043, "longest_run": "Our DFT code, r²SCAN+D4 relaxation (18 atoms, 81 k-points, 7 steps): 10 s on 4 vCPUs (Intel Xeon)"}, {"method": "r²SCAN+rVV10", "program": "our DFT code", "values": {"volume": 7.65, "a": 4.063, "b": 8.906, "c": 7.609}, "minus_measured": {"volume": -0.44, "a": -0.097, "b": -0.176, "c": -0.098}, "volume_above_measured_percent": -5.4, "vCPU_hours": 0.13, "longest_run": "Our DFT code, r²SCAN+rVV10 single point (18 atoms, 288 k-points): 12 s on 16 vCPUs (AMD EPYC)"}, {"method": "SCAN", "program": "VASP 6.6.1", "values": {"volume": 7.72, "a": 4.089, "b": 8.928, "c": 7.61}, "minus_measured": {"volume": -0.37, "a": -0.071, "b": -0.154, "c": -0.097}, "volume_above_measured_percent": -4.6}, {"method": "r²SCAN, at 300 K with vibrations", "program": "Our DFT code; the learned potential PET-OMAD; the learned potential PET-MAD; the learned potential PET-OMat", "structure_from": "r²SCAN", "calculation": "quasi-harmonic phonons", "notes": ["Learned potentials only chose its wavevectors and screened its stability."], "values": {"volume": 8.25}, "details": {"volume": "and 7.79 without them"}, "minus_measured": {"volume": 0.16}, "vCPU_hours": 1.4, "longest_run": "Our DFT code, r²SCAN single point (36 atoms, 36 k-points): 11 s on 16 vCPUs (AMD EPYC)"}], "hybrid functionals": [{"method": "B3LYP", "program": "our DFT code", "values": {"volume": 8.48, "a": 4.304, "b": 9.197, "c": 7.707}, "minus_measured": {"volume": 0.39, "a": 0.144, "b": 0.115, "c": 0.0}, "volume_above_measured_percent": 4.8, "vCPU_hours": 0.17, "longest_run": "Our DFT code, B3LYP relaxation (18 atoms, 24 k-points, 7 steps): 12 s on 16 vCPUs (AMD EPYC)"}, {"method": "HSE06", "program": "our DFT code", "values": {"volume": 7.78, "a": 4.117, "b": 8.925, "c": 7.618}, "minus_measured": {"volume": -0.31, "a": -0.043, "b": -0.157, "c": -0.089}, "volume_above_measured_percent": -3.9, "vCPU_hours": 0.26, "longest_run": "Our DFT code, HSE06 relaxation (18 atoms, 24 k-points, 5 steps): 38 s on 16 vCPUs (AMD EPYC)"}, {"method": "HSE06", "program": "VASP 6.6.1", "values": {"volume": 7.8, "a": 4.127, "b": 8.926, "c": 7.621}, "minus_measured": {"volume": -0.29, "a": -0.033, "b": -0.156, "c": -0.086}, "volume_above_measured_percent": -3.6}, {"method": "HSE06+D3", "program": "our DFT code", "values": {"volume": 7.18, "a": 3.96, "b": 8.718, "c": 7.486}, "minus_measured": {"volume": -0.91, "a": -0.2, "b": -0.364, "c": -0.221}, "volume_above_measured_percent": -11.2, "vCPU_hours": 0.32, "longest_run": "Our DFT code, HSE06+D3 relaxation (18 atoms, 24 k-points, 7 steps): 27 s on 16 vCPUs (AMD EPYC)"}, {"method": "HSEsol", "program": "our DFT code", "values": {"volume": 7.4, "a": 4.016, "b": 8.79, "c": 7.55}, "minus_measured": {"volume": -0.69, "a": -0.144, "b": -0.292, "c": -0.157}, "volume_above_measured_percent": -8.5, "vCPU_hours": 0.32, "longest_run": "Our DFT code, HSEsol relaxation (18 atoms, 24 k-points, 5 steps): 31 s on 16 vCPUs (AMD EPYC)"}, {"method": "PBE0", "program": "our DFT code", "values": {"volume": 7.77, "a": 4.115, "b": 8.924, "c": 7.618}, "minus_measured": {"volume": -0.32, "a": -0.045, "b": -0.158, "c": -0.089}, "volume_above_measured_percent": -3.9, "vCPU_hours": 0.14, "longest_run": "Our DFT code, r²SCAN single point (18 atoms, 288 k-points): 11 s on 4 vCPUs (Intel Xeon)"}, {"method": "r²SCAN0", "program": "our DFT code", "values": {"volume": 7.76, "a": 4.098, "b": 8.938, "c": 7.624}, "minus_measured": {"volume": -0.33, "a": -0.062, "b": -0.144, "c": -0.083}, "volume_above_measured_percent": -4.1, "vCPU_hours": 0.14, "longest_run": "Our DFT code, r²SCAN single point (18 atoms, 288 k-points): 11 s on 4 vCPUs (Intel Xeon)"}, {"method": "r²SCANh", "program": "our DFT code", "values": {"volume": 7.78, "a": 4.102, "b": 8.948, "c": 7.631}, "minus_measured": {"volume": -0.31, "a": -0.058, "b": -0.134, "c": -0.076}, "volume_above_measured_percent": -3.8, "vCPU_hours": 0.13, "longest_run": "Our DFT code, r²SCAN single point (18 atoms, 288 k-points): 11 s on 4 vCPUs (Intel Xeon)"}], "quantum Monte Carlo and coupled clusters": [{"method": "AFQMC", "program": "Our DFT code; VASP 6.6.1", "structure_from": "r²SCAN", "calculation": "AFQMC on the volume", "qualified_as": {"volume": "in a supercell of 54 atoms, carried to the infinite crystal by the RPA"}, "uncertainty_of_the_calculation": {"volume": 0.21}, "notes": ["Our DFT code calculated the energy by auxiliary-field quantum Monte Carlo (AFQMC) at 7.05, 7.79 and 8.61 Å³ per atom, in a supercell of 54 atoms at one k-point, with a basis made from PBEsol's orbitals. VASP carried it to the infinite crystal by the random-phase approximation (RPA) on Hartree–Fock orbitals. The cell's shape changes as it does under a slight pressure in r²SCAN. At each volume, r²SCAN relaxed the atoms."], "values": {"volume": 7.71}, "minus_measured": {"volume": -0.38}}]}, "without_a_value": [{"methods": ["r²SCAN-L in VASP"], "why": "Our set-up doesn't run it."}]}